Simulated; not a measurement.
{"formula": "Cu2GeS3", "space_group": "Cc", "property": "formation and cohesive energy", "units": {"formation energy": "eV per atom", "cohesive energy": "eV per atom"}, "notes": ["A measured enthalpy of formation is usually for about 298 K, and from the elements in their standard states. It includes zero-point motion and the heat that the compound and its elements take up from 0 K, which a calculated formation energy leaves out.", "The starting structure is a calculated one from the Materials Project, with 12 atoms in the primitive cell.", "A method without structure_from relaxed the crystal itself. Its time sums all of its runs on this crystal, with any search of magnetic orders. A method with structure_from starts from that ground state, whose runs its time leaves out, and so does one with relaxed_again_from, which then relaxes the crystal by its own method. Runs on elements and free atoms, which many crystals share, are mostly left out too. Machines differ, so like runs' times can differ severalfold. K-points are counted before symmetry."], "measured": [{"quantity": "enthalpy of formation", "value": -0.369, "conditions": "by electromotive force measurements, taken here to be of the form with space group Cc", "source": "quoted by Alverdiyev et al., Azerbaijan Chemical Journal, 2023", "remark": "A value from equilibria is for the temperatures at which they were measured, unless it has been carried over to 298 K."}, {"quantity": "cohesive energy", "value": 3.61, "conditions": "as an enthalpy, which we made from the first enthalpy of formation above and the elements' measured enthalpies of atomisation at 298 K", "source": "for the elements, Cox et al., CODATA Key Values for Thermodynamics, 1989", "remark": "Vibrations, and the free atoms' spin–orbit coupling, usually put such a value below the cohesive energy that is calculated without them, most of all with light or with heavy elements."}], "calculated": {"the local density approximation": [{"method": "LDA", "program": "our DFT code", "notes": ["Its PAW files were made for PBE, and in tests two programs' LDA formation energies typically differed by 0.01 eV per atom, and by 0.02 in oxides."], "values": {"formation energy": -0.389}, "minus_measured": {"formation energy": -0.02}, "vCPU_hours": 0.21, "longest_run": "Our DFT code, LDA single point with band energies (12 atoms, 5×5×5 k-mesh, bands at 32 k-points): 35 s on 4 vCPUs (AMD EPYC)"}], "GGAs": [{"method": "BLYP", "program": "our DFT code", "values": {"formation energy": -0.346}, "minus_measured": {"formation energy": 0.023}, "vCPU_hours": 0.58, "longest_run": "Our DFT code, BLYP single point with band energies (12 atoms, 192 k-points, bands at 28 k-points): 46 s on 4 vCPUs (AMD EPYC)"}, {"method": "PBE", "program": "VASP 6.6.1", "values": {"formation energy": -0.325}, "minus_measured": {"formation energy": 0.044}}, {"method": "PBE", "program": "our DFT code", "values": {"formation energy": -0.328}, "minus_measured": {"formation energy": 0.041}, "vCPU_hours": 0.29, "longest_run": "Our DFT code, PBE single point with band energies (12 atoms, 108 k-points, bands at 15 k-points): 31 s on 4 vCPUs (AMD EPYC)"}, {"method": "PBEsol", "program": "our DFT code", "values": {"formation energy": -0.362}, "minus_measured": {"formation energy": 0.007}, "vCPU_hours": 0.28, "longest_run": "Our DFT code, PBEsol single point (12 atoms, 192 k-points): 42 s on 4 vCPUs (AMD EPYC)"}, {"method": "PBEsol", "program": "VASP 6.6.1", "values": {"formation energy": -0.359}, "minus_measured": {"formation energy": 0.01}}, {"method": "revPBE", "program": "our DFT code", "values": {"formation energy": -0.275}, "minus_measured": {"formation energy": 0.094}, "vCPU_hours": 0.33, "longest_run": "Our DFT code, revPBE relaxation (12 atoms, 100 k-points, 6 steps): 31 s on 16 vCPUs (AMD EPYC)"}, {"method": "RPBE", "program": "our DFT code", "values": {"formation energy": -0.27}, "minus_measured": {"formation energy": 0.099}, "vCPU_hours": 0.26, "longest_run": "Our DFT code, RPBE single point (12 atoms, 192 k-points): 38 s on 4 vCPUs (AMD EPYC)"}], "GGAs with dispersion forces": [{"method": "BEEF-vdW", "program": "VASP 6.6.1", "values": {"formation energy": -0.324}, "minus_measured": {"formation energy": 0.045}}, {"method": "optB86b-vdW", "program": "VASP 6.6.1", "values": {"formation energy": -0.359}, "minus_measured": {"formation energy": 0.01}}, {"method": "optB88-vdW", "program": "VASP 6.6.1", "values": {"formation energy": -0.379}, "minus_measured": {"formation energy": -0.01}}, {"method": "PBE+D3", "program": "our DFT code", "values": {"formation energy": -0.332}, "minus_measured": {"formation energy": 0.037}, "vCPU_hours": 0.43, "longest_run": "Our DFT code, PBE+D3 single point with band energies (12 atoms, 5×5×5 k-mesh, bands at 193 k-points): 45 s on 16 vCPUs (Intel Xeon)"}, {"method": "rev-vdW-DF2", "program": "VASP 6.6.1", "values": {"formation energy": -0.366}, "minus_measured": {"formation energy": 0.003}}, {"method": "revPBE+D3", "program": "our DFT code", "values": {"formation energy": -0.304}, "minus_measured": {"formation energy": 0.065}, "vCPU_hours": 0.2, "longest_run": "Our DFT code, revPBE+D3 single point (12 atoms, 4×4×4 k-mesh, spin-polarised, light settings): 24 s on 4 vCPUs (AMD EPYC)"}, {"method": "rVV10", "program": "VASP 6.6.1", "values": {"formation energy": -0.359}, "minus_measured": {"formation energy": 0.01}}, {"method": "vdW-DF-cx", "program": "VASP 6.6.1", "values": {"formation energy": -0.353}, "minus_measured": {"formation energy": 0.016}}, {"method": "vdW-DF2", "program": "VASP 6.6.1", "values": {"formation energy": -0.394}, "minus_measured": {"formation energy": -0.025}}, {"method": "vdW-DF3-opt2", "program": "VASP 6.6.1", "values": {"formation energy": -0.369}, "minus_measured": {"formation energy": 0.0}}], "meta-GGAs": [{"method": "LAK", "program": "VASP 6.6.1", "values": {"formation energy": -0.452}, "minus_measured": {"formation energy": -0.083}}, {"method": "MS2", "program": "VASP 6.6.1", "values": {"formation energy": -0.278}, "minus_measured": {"formation energy": 0.091}}, {"method": "OFR2", "program": "VASP 6.6.1", "notes": ["In our tests this functional took one or more elements, which it isn't run on, to energies that seem too low by over 0.1 eV per atom. A compound could do the same."], "values": {"formation energy": -0.36}, "minus_measured": {"formation energy": 0.009}}, {"method": "revTPSS", "program": "VASP 6.6.1", "notes": ["In our tests this functional took one or more elements, which it isn't run on, to energies that seem too low by over 0.1 eV per atom. A compound could do the same."], "values": {"formation energy": -0.22}, "minus_measured": {"formation energy": 0.149}}, {"method": "r²SCAN", "program": "our DFT code", "values": {"formation energy": -0.41, "cohesive energy": 3.83}, "minus_measured": {"formation energy": -0.041, "cohesive energy": 0.22}, "vCPU_hours": 0.49, "longest_run": "Our DFT code, r²SCAN single point with band energies (12 atoms, 108 k-points, bands at 193 k-points): 65 s on 16 vCPUs (Intel Xeon)"}, {"method": "r²SCAN", "program": "VASP 6.6.1", "values": {"formation energy": -0.414, "cohesive energy": 3.82}, "minus_measured": {"formation energy": -0.045, "cohesive energy": 0.21}}, {"method": "r²SCAN", "program": "ABINIT 10.8.3", "values": {"formation energy": -0.407}, "minus_measured": {"formation energy": -0.038}}, {"method": "r²SCAN+D3", "program": "our DFT code", "values": {"formation energy": -0.403}, "minus_measured": {"formation energy": -0.034}, "vCPU_hours": 0.22, "longest_run": "Our DFT code, r²SCAN+D3 single point (12 atoms, 192 k-points): 48 s on 4 vCPUs (AMD EPYC)"}, {"method": "r²SCAN+D4", "program": "our DFT code", "values": {"formation energy": -0.414}, "minus_measured": {"formation energy": -0.045}, "vCPU_hours": 0.22, "longest_run": "Our DFT code, r²SCAN+D4 single point (12 atoms, 192 k-points): 45 s on 4 vCPUs (AMD EPYC)"}, {"method": "r²SCAN+rVV10", "program": "our DFT code", "values": {"formation energy": -0.413, "cohesive energy": 4.01}, "minus_measured": {"formation energy": -0.044, "cohesive energy": 0.4}, "vCPU_hours": 0.18, "longest_run": "Our DFT code, r²SCAN+rVV10 relaxation (12 atoms, 100 k-points, 5 steps): 29 s on 4 vCPUs (AMD EPYC 9R14)"}, {"method": "r²SCAN-L", "program": "VASP 6.6.1", "notes": ["In our tests this functional took one or more elements, which it isn't run on, to energies that seem too low by over 0.1 eV per atom. A compound could do the same."], "values": {"formation energy": -0.377}, "minus_measured": {"formation energy": -0.008}}, {"method": "SCAN", "program": "VASP 6.6.1", "values": {"formation energy": -0.397}, "minus_measured": {"formation energy": -0.028}}], "hybrid functionals": [{"method": "B3LYP", "program": "our DFT code", "values": {"formation energy": -0.438}, "minus_measured": {"formation energy": -0.069}, "vCPU_hours": 2.4, "longest_run": "Our DFT code, B3LYP single point with band energies (12 atoms, 4×4×4 k-mesh, bands at 3 k-points): 1.8 min on 16 vCPUs (Intel Xeon)"}, {"method": "HSE06", "program": "our DFT code", "values": {"formation energy": -0.435}, "minus_measured": {"formation energy": -0.066}, "vCPU_hours": 2.7, "longest_run": "Our DFT code, HSE06 single point with band energies (12 atoms, 80 k-points, bands at 3 k-points): 2.6 min on 16 vCPUs (Intel Xeon)"}, {"method": "HSE06+D3", "program": "our DFT code", "values": {"formation energy": -0.422}, "minus_measured": {"formation energy": -0.053}, "vCPU_hours": 2.2, "longest_run": "Our DFT code, HSE06+D3 single point (12 atoms, 36 k-points, spin-polarised): 2.2 min on 16 vCPUs (Intel Xeon)"}, {"method": "HSEsol", "program": "our DFT code", "values": {"formation energy": -0.46}, "minus_measured": {"formation energy": -0.091}, "vCPU_hours": 5.1, "longest_run": "Our DFT code, HSEsol relaxation (12 atoms, 36 k-points, 6 steps): 7.5 min on 16 vCPUs (Intel Xeon)"}, {"method": "PBE0", "program": "our DFT code", "values": {"formation energy": -0.442}, "minus_measured": {"formation energy": -0.073}, "vCPU_hours": 2.8, "longest_run": "Our DFT code, PBE0 relaxation (12 atoms, 36 k-points, 6 steps): 3.5 min on 16 vCPUs (Intel Xeon)"}, {"method": "r²SCAN0", "program": "our DFT code", "values": {"formation energy": -0.503}, "minus_measured": {"formation energy": -0.134}, "vCPU_hours": 2.2, "longest_run": "Our DFT code, r²SCAN0 single point (12 atoms, 36 k-points, spin-polarised): 2.3 min on 16 vCPUs (AMD EPYC)"}, {"method": "r²SCANh", "program": "our DFT code", "values": {"formation energy": -0.446}, "minus_measured": {"formation energy": -0.077}, "vCPU_hours": 1.8, "longest_run": "Our DFT code, r²SCANh single point (12 atoms, 36 k-points): 92 s on 16 vCPUs (Intel Xeon)"}]}, "without_a_value": [{"methods": ["AM05 in VASP"], "why": "It ran, and gave no value of this that we count. Its report says: Elemental S couldn't be calculated in AM05, so there is no formation energy."}]}